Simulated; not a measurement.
{"formula": "CeRhIn5", "space_group": "P4/mmm", "property": "magnetic order and moments", "units": {"spin moment of Ce": "μB"}, "notes": ["A real order can be non-collinear, or repeat over a longer distance than any of the few arrangements that are calculated.", "An ordered moment that is measured by neutrons includes the orbital part, and in an antiferromagnet is lowered by zero-point fluctuations of the spins, while a calculated one is the spin within a sphere.", "An atom's calculated moment is the spin within a sphere whose radius is about 0.4 of its shortest bond. That isn't what is measured: in an ionic crystal it leaves out part of the ion's spin, a tenth in one test. So no difference from a measured moment is worked out.", "A calculated order is given here only by its sort, so an antiferromagnetic one may have another pattern than the measured one.", "A ground state's spin moment of Ce is of the spin within an atomic sphere.", "The starting structure is a calculated one from the Materials Project, with 7 atoms in the primitive cell.", "Each ground state has the lowest of a few collinear magnetic orders, which needn't be the real crystal's.", "A method without structure_from relaxed the crystal itself. Its time sums all of its runs on this crystal, with any search of magnetic orders. A method with structure_from starts from that ground state, whose runs its time leaves out, and so does one with relaxed_again_from, which then relaxes the crystal by its own method. Runs on elements and free atoms, which many crystals share, are mostly left out too. Machines differ, so like runs' times can differ severalfold. K-points are counted before symmetry."], "measured": [{"quantity": "magnetic order of Ce", "value": "antiferromagnetic", "conditions": "of the Ce moments, helical, k = (1/2, 1/2, 0.297), at 1.4 K, by neutron diffraction, on a single crystal", "source": "Bao et al., arXiv:cond-mat/0010196, 2000"}, {"quantity": "ordered moment of Ce", "value": 0.54, "conditions": "at 1.5 K, by neutron diffraction, on a single crystal", "source": "Fobes et al., arXiv:1701.05488, 2017", "remark": "In Ce the orbital moment opposes the spin and is often the larger, so the measured moment can't be compared with a calculated spin, and any nearness of the two is chance."}], "calculated": {"the local density approximation": [{"method": "LDA", "program": "our DFT code", "values": {"magnetic order of Ce": "ferromagnetic", "spin moment of Ce": 0.52}, "vCPU_hours": 2.9, "longest_run": "Our DFT code, LDA single point (14 atoms, 128 k-points, spin-polarised, light settings): 4.0 min on 4 vCPUs (Intel Xeon)"}], "GGAs": [{"method": "AM05", "program": "VASP 6.6.1", "qualified_as": {"magnetic order of Ce": "undecided"}, "values": {"magnetic order of Ce": "ferromagnetic", "spin moment of Ce": 0.57}}, {"method": "BLYP", "program": "our DFT code", "qualified_as": {"magnetic order of Ce": "undecided"}, "values": {"magnetic order of Ce": "ferromagnetic", "spin moment of Ce": 0.91}, "vCPU_hours": 4.7, "longest_run": "Our DFT code, BLYP single point (14 atoms, 128 k-points, spin-polarised, light settings): 4.0 min on 4 vCPUs (Intel Xeon)"}, {"method": "PBE", "program": "our DFT code", "values": {"magnetic order of Ce": "ferromagnetic", "spin moment of Ce": 0.7}, "vCPU_hours": 2.6, "longest_run": "Our DFT code, PBE relaxation (7 atoms, 256 k-points, spin-polarised, 7 steps): 4.5 min on 4 vCPUs (Intel Xeon)"}, {"method": "PBEsol", "program": "our DFT code", "values": {"magnetic order of Ce": "ferromagnetic", "spin moment of Ce": 0.63}, "vCPU_hours": 3.8, "longest_run": "Our DFT code, PBEsol relaxation (7 atoms, 256 k-points, spin-polarised, 5 steps): 3.1 min on 4 vCPUs (Intel Xeon)"}, {"method": "revPBE", "program": "our DFT code", "qualified_as": {"magnetic order of Ce": "undecided"}, "values": {"magnetic order of Ce": "ferromagnetic", "spin moment of Ce": 0.76}, "vCPU_hours": 4.7, "longest_run": "Our DFT code, revPBE single point (28 atoms, 64 k-points, spin-polarised, light settings): 5.0 min on 16 vCPUs (Intel Xeon)"}, {"method": "RPBE", "program": "our DFT code", "qualified_as": {"magnetic order of Ce": "undecided"}, "values": {"magnetic order of Ce": "antiferromagnetic", "spin moment of Ce": 0.82}, "vCPU_hours": 4.1, "longest_run": "Our DFT code, RPBE single point (14 atoms, 256 k-points, spin-polarised): 9.6 min on 4 vCPUs (Intel Xeon)"}], "GGAs with dispersion forces": [{"method": "BEEF-vdW", "program": "VASP 6.6.1", "qualified_as": {"magnetic order of Ce": "undecided"}, "values": {"magnetic order of Ce": "antiferromagnetic", "spin moment of Ce": 0.99}}, {"method": "optB88-vdW", "program": "VASP 6.6.1", "values": {"magnetic order of Ce": "ferromagnetic", "spin moment of Ce": 0.85}}, {"method": "PBE+D3", "program": "our DFT code", "values": {"magnetic order of Ce": "ferromagnetic", "spin moment of Ce": 0.7}, "vCPU_hours": 2.8, "longest_run": "Our DFT code, PBE+D3 single point (14 atoms, 128 k-points, spin-polarised, light settings): 4.2 min on 4 vCPUs (Intel Xeon)"}, {"method": "revPBE+D3", "program": "our DFT code", "values": {"magnetic order of Ce": "ferromagnetic", "spin moment of Ce": 0.69}, "vCPU_hours": 10, "longest_run": "Our DFT code, revPBE+D3 single point (28 atoms, 216 k-points, spin-polarised): 11 min on 32 vCPUs (AMD EPYC)"}, {"method": "rVV10", "program": "VASP 6.6.1", "qualified_as": {"magnetic order of Ce": "undecided"}, "values": {"magnetic order of Ce": "ferromagnetic", "spin moment of Ce": 0.8}}, {"method": "vdW-DF2", "program": "VASP 6.6.1", "values": {"magnetic order of Ce": "ferromagnetic", "spin moment of Ce": 1.03}}], "meta-GGAs": [{"method": "LAK", "program": "VASP 6.6.1", "values": {"magnetic order of Ce": "antiferromagnetic", "spin moment of Ce": 1.03}}, {"method": "MS2", "program": "VASP 6.6.1", "qualified_as": {"magnetic order of Ce": "undecided"}, "notes": ["In our tests on magnetic metals, MS2's runs in VASP on one structure settled in states up to 0.17 eV per atom apart."], "values": {"magnetic order of Ce": "antiferromagnetic", "spin moment of Ce": 0.95}}, {"method": "revTPSS", "program": "VASP 6.6.1", "qualified_as": {"magnetic order of Ce": "undecided"}, "values": {"magnetic order of Ce": "ferromagnetic", "spin moment of Ce": 0.73}}, {"method": "r²SCAN", "program": "our DFT code", "values": {"magnetic order of Ce": "antiferromagnetic", "spin moment of Ce": 0.96}, "vCPU_hours": 5.2, "longest_run": "Our DFT code, r²SCAN single point (14 atoms, 128 k-points, spin-polarised, light settings): 13 min on 4 vCPUs (Intel Xeon)"}, {"method": "r²SCAN", "program": "VASP 6.6.1", "qualified_as": {"magnetic order of Ce": "undecided"}, "caution": "Some of these results are doubtful; see the notes after them.", "values": {"magnetic order of Ce": "antiferromagnetic", "spin moment of Ce": 0.95}, "notes_on_the_results": {"notes": ["In our runs on such 4f spins, the parallel order and the best opposed one mostly lie within a few meV, so a difference this large probably comes from another filling of the 4f orbitals. It isn't counted as a coupling of the spins, and the order is in doubt."]}}, {"method": "r²SCAN+D3", "program": "our DFT code", "values": {"magnetic order of Ce": "antiferromagnetic", "spin moment of Ce": 0.95}, "vCPU_hours": 4.1, "longest_run": "Our DFT code, r²SCAN+D3 single point (7 atoms, 256 k-points, spin-polarised, light settings): 7.8 min on 4 vCPUs (Intel Xeon)"}, {"method": "r²SCAN+D4", "program": "our DFT code", "values": {"magnetic order of Ce": "antiferromagnetic", "spin moment of Ce": 0.94}, "vCPU_hours": 4.7, "longest_run": "Our DFT code, r²SCAN+D4 single point (14 atoms, 128 k-points, spin-polarised, light settings): 11 min on 4 vCPUs (Intel Xeon)"}, {"method": "r²SCAN+rVV10", "program": "our DFT code", "values": {"magnetic order of Ce": "antiferromagnetic", "spin moment of Ce": 0.94}, "vCPU_hours": 3.6, "longest_run": "Our DFT code, r²SCAN+rVV10 single point (7 atoms, 256 k-points, spin-polarised, light settings): 4.8 min on 4 vCPUs (Intel Xeon)"}, {"method": "SCAN", "program": "VASP 6.6.1", "values": {"magnetic order of Ce": "antiferromagnetic", "spin moment of Ce": 0.94}}], "hybrid functionals": [{"method": "B3LYP", "program": "our DFT code", "qualified_as": {"magnetic order of Ce": "undecided"}, "values": {"magnetic order of Ce": "ferromagnetic", "spin moment of Ce": 1.0}, "vCPU_hours": 24, "longest_run": "Our DFT code, B3LYP relaxation (14 atoms, 32 k-points, spin-polarised, 5 steps): 43 min on 16 vCPUs (Intel Xeon)"}, {"method": "HSE06", "program": "our DFT code", "qualified_as": {"magnetic order of Ce": "undecided"}, "values": {"magnetic order of Ce": "antiferromagnetic", "spin moment of Ce": 1.0}, "vCPU_hours": 12, "longest_run": "Our DFT code, r²SCAN single point (14 atoms, 128 k-points, spin-polarised, light settings): 13 min on 4 vCPUs (Intel Xeon)"}, {"method": "HSE06+D3", "program": "our DFT code", "qualified_as": {"magnetic order of Ce": "undecided"}, "values": {"magnetic order of Ce": "antiferromagnetic", "spin moment of Ce": 0.99}, "vCPU_hours": 27, "longest_run": "Our DFT code, HSE06+D3 relaxation (14 atoms, 4×4×4 k-mesh, spin-polarised, 5 steps): 23 min on 32 vCPUs (Intel Xeon)"}, {"method": "HSEsol", "program": "our DFT code", "qualified_as": {"magnetic order of Ce": "undecided"}, "values": {"magnetic order of Ce": "ferromagnetic", "spin moment of Ce": 0.97}, "vCPU_hours": 13, "longest_run": "Our DFT code, r²SCAN single point (14 atoms, 128 k-points, spin-polarised, light settings): 13 min on 4 vCPUs (Intel Xeon)"}, {"method": "PBE0", "program": "our DFT code", "qualified_as": {"magnetic order of Ce": "undecided"}, "values": {"magnetic order of Ce": "ferromagnetic", "spin moment of Ce": 0.99}, "vCPU_hours": 17, "longest_run": "Our DFT code, PBE0 relaxation (14 atoms, 32 k-points, spin-polarised, 4 steps): 17 min on 16 vCPUs (AMD EPYC)"}, {"method": "r²SCAN0", "program": "our DFT code", "qualified_as": {"magnetic order of Ce": "undecided"}, "values": {"magnetic order of Ce": "ferrimagnetic", "spin moment of Ce": 1.02}, "vCPU_hours": 16, "longest_run": "Our DFT code, r²SCAN single point (14 atoms, 128 k-points, spin-polarised, light settings): 13 min on 4 vCPUs (Intel Xeon)"}, {"method": "r²SCANh", "program": "our DFT code", "qualified_as": {"magnetic order of Ce": "undecided"}, "values": {"magnetic order of Ce": "antiferromagnetic", "spin moment of Ce": 1.01}, "vCPU_hours": 20, "longest_run": "Our DFT code, r²SCANh relaxation (14 atoms, 32 k-points, spin-polarised, 4 steps): 20 min on 16 vCPUs (Intel Xeon)"}]}, "without_a_value": [{"methods": ["rev-vdW-DF2 in VASP", "optB86b-vdW in VASP", "vdW-DF-cx in VASP", "vdW-DF3-opt2 in VASP"], "why": "It gave no result. The electrons settled in another state when the bands were calculated."}, {"methods": ["OFR2 in VASP"], "why": "Our set-up doesn't run it."}], "notes_on_the_results": {"notes": ["A ground state's magnetic order of Ce is among collinear orders.", "A hybrid's magnetic order of Ce is among a few collinear orders from r²SCAN's search."]}}